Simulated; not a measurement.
{"formula": "RuGa", "space_group": "Pm-3m", "property": "formation and cohesive energy", "units": {"formation energy": "eV per atom", "cohesive energy": "eV per atom"}, "notes": ["A measured enthalpy of formation is usually for about 298 K, and from the elements in their standard states. It includes zero-point motion and the heat that the compound and its elements take up from 0 K, which a calculated formation energy leaves out.", "The measured volume is a single paper's, mostly at room temperature, and other papers' can differ from it by 1 or 2%.", "The starting structure is a measured one from the Crystallography Open Database, with 2 atoms in the primitive cell.", "Each ground state has the lowest of a few collinear magnetic orders, which needn't be the real crystal's.", "A method without structure_from relaxed the crystal itself. Its time sums all of its runs on this crystal, with any search of magnetic orders. A method with structure_from starts from that ground state, whose runs its time leaves out, and so does one with relaxed_again_from, which then relaxes the crystal by its own method. Runs on elements and free atoms, which many crystals share, are mostly left out too. Machines differ, so like runs' times can differ severalfold. K-points are counted before symmetry."], "measured": [{"quantity": "enthalpy of formation", "value": -0.367, "conditions": "give or take 0.024, by direct synthesis calorimetry, taken here to be of the form with space group Pm-3m", "source": "Meschel and Kleppa, Journal of Alloys and Compounds, 2000"}, {"quantity": "cohesive energy", "value": 5.11, "conditions": "as an enthalpy, which we made from the first enthalpy of formation above and the elements' measured enthalpies of atomisation at 298 K", "source": "for the elements, Li, A Compendium of Geochemistry, 2000, Table I-2, mostly from the NBS tables of 1982; McBride et al., NASA Glenn Coefficients for Calculating Thermodynamic Properties of Individual Species, 2002", "remark": "Vibrations, and the free atoms' spin–orbit coupling, usually put such a value below the cohesive energy that is calculated without them, most of all with light or with heavy elements."}], "calculated": {"learned potentials": [{"method": "MACE-MPA-0 (a learned potential that was trained on PBE), at its own relaxed structure and not DFT's", "program": "UPET 0.3.1; MACE 0.3.16; ASE 3.30", "values": {"formation energy": -0.3}, "minus_measured": {"formation energy": 0.067}, "vCPU_hours": 0.13, "longest_run": "The learned potentials MACE-MPA-0, PET-MAD, PET-OMat and PET-OMATPES, relaxation in each (2 atoms): 28 s on 4 vCPUs (AMD EPYC)", "time_is_shared_with": ["PET-MAD", "PET-OMATPES", "PET-OMat"]}, {"method": "PET-MAD (a learned potential that was trained on r²SCAN), at its own relaxed structure and not DFT's", "program": "UPET 0.3.1; MACE 0.3.16; ASE 3.30", "values": {"formation energy": -0.322}, "minus_measured": {"formation energy": 0.045}, "vCPU_hours": 0.13, "longest_run": "The learned potentials MACE-MPA-0, PET-MAD, PET-OMat and PET-OMATPES, relaxation in each (2 atoms): 28 s on 4 vCPUs (AMD EPYC)", "time_is_shared_with": ["PET-OMATPES", "PET-OMat", "MACE-MPA-0"]}, {"method": "PET-OMat (a learned potential that was trained on PBE), at its own relaxed structure and not DFT's", "program": "UPET 0.3.1; MACE 0.3.16; ASE 3.30", "values": {"formation energy": -0.254}, "minus_measured": {"formation energy": 0.113}, "vCPU_hours": 0.13, "longest_run": "The learned potentials MACE-MPA-0, PET-MAD, PET-OMat and PET-OMATPES, relaxation in each (2 atoms): 28 s on 4 vCPUs (AMD EPYC)", "time_is_shared_with": ["PET-MAD", "PET-OMATPES", "MACE-MPA-0"]}, {"method": "PET-OMATPES (a learned potential that was trained on r²SCAN), at its own relaxed structure and not DFT's", "program": "UPET 0.3.1; MACE 0.3.16; ASE 3.30", "values": {"formation energy": -0.326}, "minus_measured": {"formation energy": 0.041}, "vCPU_hours": 0.13, "longest_run": "The learned potentials MACE-MPA-0, PET-MAD, PET-OMat and PET-OMATPES, relaxation in each (2 atoms): 28 s on 4 vCPUs (AMD EPYC)", "time_is_shared_with": ["PET-MAD", "PET-OMat", "MACE-MPA-0"]}], "the local density approximation": [{"method": "LDA", "program": "our DFT code", "notes": ["Its PAW files were made for PBE, and in tests two programs' LDA formation energies typically differed by 0.01 eV per atom, and by 0.02 in oxides."], "values": {"formation energy": -0.304}, "minus_measured": {"formation energy": 0.063}, "volume_above_measured_percent": -4.3, "magnetic_order": "none", "vCPU_hours": 0.056, "longest_run": "Our DFT code, LDA relaxation (2 atoms, 8,788 k-points, 4 steps): 12 s on 4 vCPUs (Intel Xeon)"}], "GGAs": [{"method": "AM05", "program": "VASP 6.6.1", "values": {"formation energy": -0.319}, "minus_measured": {"formation energy": 0.048}, "volume_above_measured_percent": -2.4, "magnetic_order": "none"}, {"method": "BLYP", "program": "our DFT code", "values": {"formation energy": -0.13}, "minus_measured": {"formation energy": 0.237}, "volume_above_measured_percent": 7.1, "magnetic_order": "none", "vCPU_hours": 0.079, "longest_run": "Our DFT code, BLYP single point (4 atoms, 1,024 k-points, spin-polarised, light settings): 20 s on 4 vCPUs (Intel Xeon)"}, {"method": "PBE", "program": "VASP 6.6.1", "values": {"formation energy": -0.262}, "minus_measured": {"formation energy": 0.105}, "volume_above_measured_percent": 1.9, "magnetic_order": "none"}, {"method": "PBE", "program": "our DFT code", "values": {"formation energy": -0.269}, "minus_measured": {"formation energy": 0.098}, "volume_above_measured_percent": 1.8, "magnetic_order": "none", "vCPU_hours": 0.077, "longest_run": "Our DFT code, PBE single point (4 atoms, 1,024 k-points, spin-polarised, light settings): 18 s on 4 vCPUs (Intel Xeon)"}, {"method": "PBEsol", "program": "our DFT code", "values": {"formation energy": -0.304}, "minus_measured": {"formation energy": 0.063}, "volume_above_measured_percent": -2.0, "magnetic_order": "none", "vCPU_hours": 0.062, "longest_run": "Our DFT code, PBEsol relaxation (2 atoms, 8,788 k-points, 4 steps): 11 s on 4 vCPUs (Intel Xeon)"}, {"method": "PBEsol", "program": "VASP 6.6.1", "values": {"formation energy": -0.298}, "minus_measured": {"formation energy": 0.069}, "volume_above_measured_percent": -1.9, "magnetic_order": "none"}, {"method": "revPBE", "program": "our DFT code", "values": {"formation energy": -0.261}, "minus_measured": {"formation energy": 0.106}, "volume_above_measured_percent": 3.2, "magnetic_order": "none", "vCPU_hours": 0.082, "longest_run": "Our DFT code, revPBE single point (4 atoms, 1,024 k-points, spin-polarised, light settings): 18 s on 4 vCPUs (Intel Xeon)"}, {"method": "RPBE", "program": "our DFT code", "values": {"formation energy": -0.257}, "minus_measured": {"formation energy": 0.11}, "volume_above_measured_percent": 3.8, "magnetic_order": "none", "vCPU_hours": 0.076, "longest_run": "Our DFT code, RPBE single point (4 atoms, 1,024 k-points, spin-polarised, light settings): 19 s on 4 vCPUs (Intel Xeon)"}], "GGAs with dispersion forces": [{"method": "BEEF-vdW", "program": "VASP 6.6.1", "values": {"formation energy": -0.27}, "minus_measured": {"formation energy": 0.097}, "volume_above_measured_percent": 3.1, "magnetic_order": "none"}, {"method": "optB86b-vdW", "program": "VASP 6.6.1", "values": {"formation energy": -0.26}, "minus_measured": {"formation energy": 0.107}, "volume_above_measured_percent": 0.0, "magnetic_order": "none"}, {"method": "optB88-vdW", "program": "VASP 6.6.1", "values": {"formation energy": -0.217}, "minus_measured": {"formation energy": 0.15}, "volume_above_measured_percent": 2.0, "magnetic_order": "none"}, {"method": "PBE+D3", "program": "our DFT code", "values": {"formation energy": -0.326}, "minus_measured": {"formation energy": 0.041}, "volume_above_measured_percent": -1.2, "magnetic_order": "none", "vCPU_hours": 0.077, "longest_run": "Our DFT code, PBE+D3 single point (4 atoms, 1,024 k-points, spin-polarised, light settings): 18 s on 4 vCPUs (Intel Xeon)"}, {"method": "rev-vdW-DF2", "program": "VASP 6.6.1", "values": {"formation energy": -0.243}, "minus_measured": {"formation energy": 0.124}, "volume_above_measured_percent": 0.4, "magnetic_order": "none"}, {"method": "revPBE+D3", "program": "our DFT code", "values": {"formation energy": -0.368}, "minus_measured": {"formation energy": -0.001}, "volume_above_measured_percent": -2.5, "magnetic_order": "none", "vCPU_hours": 0.068, "longest_run": "Our DFT code, revPBE+D3 relaxation (2 atoms, 3,456 k-points, 6 steps): 11 s on 4 vCPUs (Intel Xeon)"}, {"method": "rVV10", "program": "VASP 6.6.1", "values": {"formation energy": -0.211}, "minus_measured": {"formation energy": 0.156}, "volume_above_measured_percent": 4.2, "magnetic_order": "none"}, {"method": "vdW-DF-cx", "program": "VASP 6.6.1", "values": {"formation energy": -0.281}, "minus_measured": {"formation energy": 0.086}, "volume_above_measured_percent": -1.3, "magnetic_order": "none"}, {"method": "vdW-DF2", "program": "VASP 6.6.1", "values": {"formation energy": -0.066}, "minus_measured": {"formation energy": 0.301}, "volume_above_measured_percent": 10.8, "magnetic_order": "none"}, {"method": "vdW-DF3-opt2", "program": "VASP 6.6.1", "values": {"formation energy": -0.244}, "minus_measured": {"formation energy": 0.123}, "volume_above_measured_percent": 0.1, "magnetic_order": "none"}, {"method": "BEEF-vdW, with its ensemble's spread", "program": "VASP 6.6.1", "relaxed_again_from": "r²SCAN", "uncertainty_of_the_calculation": {"formation energy": 0.11}, "values": {"formation energy": -0.27}, "minus_measured": {"formation energy": 0.097}}], "meta-GGAs": [{"method": "LAK", "program": "VASP 6.6.1", "values": {"formation energy": -0.343}, "minus_measured": {"formation energy": 0.024}, "volume_above_measured_percent": 2.9, "magnetic_order": "ferromagnetic"}, {"method": "MS2", "program": "VASP 6.6.1", "values": {"formation energy": -0.353}, "minus_measured": {"formation energy": 0.014}, "volume_above_measured_percent": -1.9, "magnetic_order": "none"}, {"method": "OFR2", "program": "VASP 6.6.1", "notes": ["In our tests this functional took one or more elements, which it isn't run on, to energies that seem too low by over 0.1 eV per atom. A compound could do the same."], "values": {"formation energy": -0.272}, "minus_measured": {"formation energy": 0.095}, "volume_above_measured_percent": -1.8, "magnetic_order": "none"}, {"method": "revTPSS", "program": "VASP 6.6.1", "notes": ["In our tests this functional took one or more elements, which it isn't run on, to energies that seem too low by over 0.1 eV per atom. A compound could do the same."], "values": {"formation energy": -0.377}, "minus_measured": {"formation energy": -0.01}, "volume_above_measured_percent": -2.0, "magnetic_order": "none"}, {"method": "r²SCAN", "program": "our DFT code", "values": {"formation energy": -0.325, "cohesive energy": 4.89}, "minus_measured": {"formation energy": 0.042, "cohesive energy": -0.22}, "volume_above_measured_percent": -1.1, "magnetic_order": "none", "vCPU_hours": 0.26, "longest_run": "Our DFT code, r²SCAN relaxation (2 atoms, 8,788 k-points, spin-polarised, 4 steps): 70 s on 4 vCPUs (Intel Xeon)"}, {"method": "r²SCAN", "program": "VASP 6.6.1", "values": {"formation energy": -0.318, "cohesive energy": 4.88}, "minus_measured": {"formation energy": 0.049, "cohesive energy": -0.23}, "volume_above_measured_percent": -1.1, "magnetic_order": "none"}, {"method": "r²SCAN", "program": "ABINIT 10.8.3", "values": {"formation energy": -0.33}, "minus_measured": {"formation energy": 0.037}, "volume_above_measured_percent": -0.8, "magnetic_order": "none"}, {"method": "r²SCAN+D3", "program": "our DFT code", "values": {"formation energy": -0.352}, "minus_measured": {"formation energy": 0.015}, "volume_above_measured_percent": -2.4, "magnetic_order": "none", "vCPU_hours": 0.29, "longest_run": "Our DFT code, r²SCAN+D3 relaxation (2 atoms, 8,788 k-points, spin-polarised, 4 steps): 57 s on 4 vCPUs (Intel Xeon)"}, {"method": "r²SCAN+D4", "program": "our DFT code", "values": {"formation energy": -0.349}, "minus_measured": {"formation energy": 0.018}, "volume_above_measured_percent": -2.0, "magnetic_order": "none", "vCPU_hours": 0.23, "longest_run": "Our DFT code, r²SCAN+D4 relaxation (2 atoms, 8,788 k-points, spin-polarised, 4 steps): 56 s on 4 vCPUs (Intel Xeon)"}, {"method": "r²SCAN+rVV10", "program": "our DFT code", "values": {"formation energy": -0.338, "cohesive energy": 5.2}, "minus_measured": {"formation energy": 0.029, "cohesive energy": 0.09}, "volume_above_measured_percent": -2.0, "magnetic_order": "none", "vCPU_hours": 0.25, "longest_run": "Our DFT code, r²SCAN+rVV10 single point (4 atoms, 1,024 k-points, spin-polarised, light settings): 33 s on 4 vCPUs (Intel Xeon)"}, {"method": "r²SCAN-L", "program": "VASP 6.6.1", "notes": ["In our tests this functional took one or more elements, which it isn't run on, to energies that seem too low by over 0.1 eV per atom. A compound could do the same."], "values": {"formation energy": -0.274}, "minus_measured": {"formation energy": 0.093}, "volume_above_measured_percent": 0.8, "magnetic_order": "none"}, {"method": "SCAN", "program": "VASP 6.6.1", "values": {"formation energy": -0.307}, "minus_measured": {"formation energy": 0.06}, "volume_above_measured_percent": -2.4, "magnetic_order": "none"}], "hybrid functionals": [{"method": "B3LYP", "program": "our DFT code", "values": {"formation energy": -0.313}, "minus_measured": {"formation energy": 0.054}, "volume_above_measured_percent": 2.9, "magnetic_order": "none", "vCPU_hours": 1.4, "longest_run": "Our DFT code, B3LYP relaxation (2 atoms, 1,458 k-points, 4 steps): 97 s on 16 vCPUs (AMD EPYC)"}, {"method": "HSE06", "program": "our DFT code", "values": {"formation energy": -0.439}, "minus_measured": {"formation energy": -0.072}, "volume_above_measured_percent": -1.7, "magnetic_order": "ferromagnetic", "vCPU_hours": 3.9, "longest_run": "Our DFT code, HSE06 relaxation (2 atoms, 1,458 k-points, spin-polarised, 4 steps): 9.0 min on 16 vCPUs (AMD EPYC)"}, {"method": "HSE06", "program": "VASP 6.6.1", "values": {"formation energy": -0.412}, "minus_measured": {"formation energy": -0.045}, "volume_above_measured_percent": -1.8, "magnetic_order": "none"}, {"method": "HSE06+D3", "program": "our DFT code", "values": {"formation energy": -0.52}, "minus_measured": {"formation energy": -0.153}, "volume_above_measured_percent": -5.2, "magnetic_order": "ferromagnetic", "vCPU_hours": 1.9, "longest_run": "Our DFT code, HSE06+D3 relaxation (2 atoms, 1,458 k-points, spin-polarised, 5 steps): 3.2 min on 16 vCPUs (AMD EPYC)"}, {"method": "HSEsol", "program": "our DFT code", "values": {"formation energy": -0.454}, "minus_measured": {"formation energy": -0.087}, "volume_above_measured_percent": -3.9, "magnetic_order": "ferromagnetic", "vCPU_hours": 2.3, "longest_run": "Our DFT code, HSEsol relaxation (2 atoms, 1,458 k-points, spin-polarised, 5 steps): 3.1 min on 16 vCPUs (AMD EPYC)"}, {"method": "PBE0", "program": "our DFT code", "values": {"formation energy": -0.46}, "minus_measured": {"formation energy": -0.093}, "volume_above_measured_percent": -1.6, "magnetic_order": "none", "vCPU_hours": 2.3, "longest_run": "Our DFT code, PBE0 single point (2 atoms, 1,458 k-points, spin-polarised): 3.2 min on 16 vCPUs (AMD EPYC)"}, {"method": "r²SCAN0", "program": "our DFT code", "values": {"formation energy": -0.502}, "minus_measured": {"formation energy": -0.135}, "volume_above_measured_percent": -3.3, "magnetic_order": "ferromagnetic", "vCPU_hours": 3.4, "longest_run": "Our DFT code, r²SCAN0 relaxation (2 atoms, 1,458 k-points, spin-polarised, 5 steps): 5.2 min on 16 vCPUs (AMD EPYC)"}, {"method": "r²SCANh", "program": "our DFT code", "values": {"formation energy": -0.394}, "minus_measured": {"formation energy": -0.027}, "volume_above_measured_percent": -2.0, "magnetic_order": "ferromagnetic", "vCPU_hours": 4.0, "longest_run": "Our DFT code, r²SCANh relaxation (2 atoms, 1,458 k-points, spin-polarised, 4 steps): 8.6 min on 16 vCPUs (AMD EPYC)"}], "the RPA": [{"method": "RPA", "program": "VASP 6.6.1", "structure_from": "r²SCAN", "uncertainty_of_the_calculation": {"formation energy": 0.03, "cohesive energy": 0.14}, "notes": ["The RPA's orbitals, r²SCAN's and not PBEsol's, were chosen here partly because they matched measured energies and volumes slightly better, in tests that may have included this crystal."], "values": {"formation energy": -0.33, "cohesive energy": 4.98}, "minus_measured": {"formation energy": 0.04, "cohesive energy": -0.13}}]}, "without_a_value": [{"methods": ["AFQMC on cohesion, on r²SCAN in our DFT code"], "why": "Our set-up doesn't run it: As it's set up here, AFQMC walks closed shells at one k-point, so it takes only an insulator without moments, and this crystal isn't one."}, {"methods": ["diffusion Monte Carlo on cohesion, on r²SCAN in our DFT code"], "why": "Our set-up doesn't run it: As it's set up here, diffusion Monte Carlo takes only an insulator without moments, and this crystal isn't one."}]}